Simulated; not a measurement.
{"formula": "SbI3", "space_group": "R-3", "property": "formation and cohesive energy", "units": {"formation energy": "eV per atom", "cohesive energy": "eV per atom"}, "notes": ["A measured enthalpy of formation is usually for about 298 K, and from the elements in their standard states. It includes zero-point motion and the heat that the compound and its elements take up from 0 K, which a calculated formation energy leaves out.", "The measured volume is a single paper's, mostly at room temperature, and other papers' can differ from it by 1 or 2%.", "The starting structure is a measured one from the Crystallography Open Database, with 8 atoms in the primitive cell.", "A method without structure_from relaxed the crystal itself. Its time sums all of its runs on this crystal, with any search of magnetic orders. A method with structure_from starts from that ground state, whose runs its time leaves out, and so does one with relaxed_again_from, which then relaxes the crystal by its own method. Runs on elements and free atoms, which many crystals share, are mostly left out too. Machines differ, so like runs' times can differ severalfold. K-points are counted before symmetry."], "caution": "Some of these results are doubtful; see the notes after them.", "measured": [{"quantity": "enthalpy of formation", "value": -0.26, "conditions": "at 298 K, taken here to be of the form with space group R-3", "source": "quoted by Wikipedia"}, {"quantity": "cohesive energy", "value": 1.77, "conditions": "as an enthalpy, which we made from the first enthalpy of formation above and the elements' measured enthalpies of atomisation at 298 K", "source": "for the elements, Li, A Compendium of Geochemistry, 2000, Table I-2, mostly from the NBS tables of 1982; Cox et al., CODATA Key Values for Thermodynamics, 1989", "remark": "Vibrations, and the free atoms' spin–orbit coupling, usually put such a value below the cohesive energy that is calculated without them, most of all with light or with heavy elements."}], "calculated": {"learned potentials": [{"method": "PET-MAD (a learned potential that was trained on r²SCAN), at its own relaxed structure and not DFT's", "program": "UPET 0.3.1; MACE 0.3.16; ASE 3.30", "values": {"formation energy": -0.387}, "minus_measured": {"formation energy": -0.127}, "vCPU_hours": 0.45, "longest_run": "The learned potentials MACE-MPA-0, PET-MAD, PET-OMat and PET-OMATPES, relaxation in each (16 atoms): 90 s on 4 vCPUs (AMD EPYC)"}], "the local density approximation": [{"method": "LDA", "program": "our DFT code", "notes": ["Its PAW files were made for PBE, and in tests two programs' LDA formation energies typically differed by 0.01 eV per atom, and by 0.02 in oxides."], "values": {"formation energy": -0.316}, "minus_measured": {"formation energy": -0.056}, "volume_above_measured_percent": -9.8, "vCPU_hours": 0.2, "longest_run": "Our DFT code, LDA relaxation (8 atoms, 3×3×3 k-mesh, 11 steps): 50 s on 4 vCPUs (Intel Xeon)"}], "GGAs": [{"method": "AM05", "program": "VASP 6.6.1", "caution": "Some of these results are doubtful; see the notes after them.", "values": {"formation energy": -0.345}, "minus_measured": {"formation energy": -0.085}, "volume_above_measured_percent": 80.5}, {"method": "BLYP", "program": "our DFT code", "caution": "Some of these results are doubtful; see the notes after them.", "values": {"formation energy": -0.367}, "minus_measured": {"formation energy": -0.107}, "volume_above_measured_percent": 120.0, "vCPU_hours": 1.1, "longest_run": "Our DFT code, BLYP relaxation, unconverged (8 atoms, 3×3×3 k-mesh, 30 steps): 3.5 min on 4 vCPUs (Intel Xeon)"}, {"method": "PBE", "program": "VASP 6.6.1", "values": {"formation energy": -0.358}, "minus_measured": {"formation energy": -0.098}, "volume_above_measured_percent": 16.9}, {"method": "PBE", "program": "our DFT code", "values": {"formation energy": -0.364}, "minus_measured": {"formation energy": -0.104}, "volume_above_measured_percent": 16.8, "vCPU_hours": 0.23, "longest_run": "Our DFT code, PBE relaxation (8 atoms, 3×3×3 k-mesh, 16 steps): 56 s on 4 vCPUs (AMD EPYC)"}, {"method": "PBEsol", "program": "our DFT code", "values": {"formation energy": -0.335}, "minus_measured": {"formation energy": -0.075}, "volume_above_measured_percent": -2.6, "vCPU_hours": 0.15, "longest_run": "Our DFT code, PBEsol relaxation (8 atoms, 3×3×3 k-mesh, 9 steps): 30 s on 4 vCPUs (AMD EPYC)"}, {"method": "PBEsol", "program": "VASP 6.6.1", "values": {"formation energy": -0.328}, "minus_measured": {"formation energy": -0.068}, "volume_above_measured_percent": -2.4}, {"method": "revPBE", "program": "our DFT code", "caution": "Some of these results are doubtful; see the notes after them.", "values": {"formation energy": -0.373}, "minus_measured": {"formation energy": -0.113}, "volume_above_measured_percent": 55.7, "vCPU_hours": 0.5, "longest_run": "Our DFT code, revPBE relaxation (8 atoms, 3×3×3 k-mesh, 29 steps): 2.2 min on 4 vCPUs (AMD EPYC)"}, {"method": "RPBE", "program": "our DFT code", "caution": "Some of these results are doubtful; see the notes after them.", "values": {"formation energy": -0.383}, "minus_measured": {"formation energy": -0.123}, "volume_above_measured_percent": 83.1, "vCPU_hours": 0.57, "longest_run": "Our DFT code, RPBE relaxation, unconverged (8 atoms, 3×3×3 k-mesh, 30 steps): 3.3 min on 4 vCPUs (Intel Xeon)"}], "GGAs with dispersion forces": [{"method": "BEEF-vdW", "program": "VASP 6.6.1", "values": {"formation energy": -0.365}, "minus_measured": {"formation energy": -0.105}, "volume_above_measured_percent": 15.8}, {"method": "optB86b-vdW", "program": "VASP 6.6.1", "values": {"formation energy": -0.33}, "minus_measured": {"formation energy": -0.07}, "volume_above_measured_percent": -3.0}, {"method": "optB88-vdW", "program": "VASP 6.6.1", "values": {"formation energy": -0.338}, "minus_measured": {"formation energy": -0.078}, "volume_above_measured_percent": -1.0}, {"method": "PBE+D3", "program": "our DFT code", "values": {"formation energy": -0.33}, "minus_measured": {"formation energy": -0.07}, "volume_above_measured_percent": -4.3, "vCPU_hours": 0.21, "longest_run": "Our DFT code, PBE+D3 relaxation (8 atoms, 5×5×5 k-mesh, 4 steps): 46 s on 4 vCPUs (Intel Xeon)"}, {"method": "rev-vdW-DF2", "program": "VASP 6.6.1", "values": {"formation energy": -0.33}, "minus_measured": {"formation energy": -0.07}, "volume_above_measured_percent": -2.5}, {"method": "revPBE+D3", "program": "our DFT code", "values": {"formation energy": -0.318}, "minus_measured": {"formation energy": -0.058}, "volume_above_measured_percent": -7.0, "vCPU_hours": 0.24, "longest_run": "Our DFT code, revPBE+D3 relaxation (8 atoms, 3×3×3 k-mesh, 10 steps): 50 s on 4 vCPUs (Intel Xeon)"}, {"method": "rVV10", "program": "VASP 6.6.1", "values": {"formation energy": -0.327}, "minus_measured": {"formation energy": -0.067}, "volume_above_measured_percent": -1.0}, {"method": "vdW-DF-cx", "program": "VASP 6.6.1", "values": {"formation energy": -0.323}, "minus_measured": {"formation energy": -0.063}, "volume_above_measured_percent": -4.5}, {"method": "vdW-DF2", "program": "VASP 6.6.1", "values": {"formation energy": -0.346}, "minus_measured": {"formation energy": -0.086}, "volume_above_measured_percent": 11.3}, {"method": "vdW-DF3-opt2", "program": "VASP 6.6.1", "values": {"formation energy": -0.325}, "minus_measured": {"formation energy": -0.065}, "volume_above_measured_percent": -4.1}, {"method": "BEEF-vdW, with its ensemble's spread", "program": "VASP 6.6.1", "relaxed_again_from": "r²SCAN+rVV10", "uncertainty_of_the_calculation": {"formation energy": 0.03}, "values": {"formation energy": -0.365}, "minus_measured": {"formation energy": -0.105}}], "meta-GGAs": [{"method": "LAK", "program": "VASP 6.6.1", "values": {"formation energy": -0.342}, "minus_measured": {"formation energy": -0.082}, "volume_above_measured_percent": 12.1}, {"method": "MS2", "program": "VASP 6.6.1", "values": {"formation energy": -0.328}, "minus_measured": {"formation energy": -0.068}, "volume_above_measured_percent": 5.5}, {"method": "OFR2", "program": "VASP 6.6.1", "notes": ["In our tests this functional took one or more elements, which it isn't run on, to energies that seem too low by over 0.1 eV per atom. A compound could do the same."], "values": {"formation energy": -0.343}, "minus_measured": {"formation energy": -0.083}, "volume_above_measured_percent": -2.2}, {"method": "revTPSS", "program": "VASP 6.6.1", "notes": ["In our tests this functional took one or more elements, which it isn't run on, to energies that seem too low by over 0.1 eV per atom. A compound could do the same."], "caution": "Some of these results are doubtful; see the notes after them.", "values": {"formation energy": -0.355}, "minus_measured": {"formation energy": -0.095}, "volume_above_measured_percent": 28.0}, {"method": "r²SCAN", "program": "our DFT code", "values": {"formation energy": -0.385, "cohesive energy": 1.96}, "minus_measured": {"formation energy": -0.125, "cohesive energy": 0.19}, "volume_above_measured_percent": 5.1, "vCPU_hours": 0.39, "longest_run": "Our DFT code, r²SCAN relaxation (8 atoms, 3×3×3 k-mesh, 13 steps): 78 s on 4 vCPUs (AMD EPYC)"}, {"method": "r²SCAN", "program": "VASP 6.6.1", "values": {"formation energy": -0.385, "cohesive energy": 1.95}, "minus_measured": {"formation energy": -0.125, "cohesive energy": 0.18}, "volume_above_measured_percent": 5.2}, {"method": "r²SCAN", "program": "ABINIT 10.8.3", "values": {"formation energy": -0.391}, "minus_measured": {"formation energy": -0.131}, "volume_above_measured_percent": 5.0}, {"method": "r²SCAN+D3", "program": "our DFT code", "values": {"formation energy": -0.368}, "minus_measured": {"formation energy": -0.108}, "volume_above_measured_percent": -1.1, "vCPU_hours": 0.26, "longest_run": "Our DFT code, r²SCAN+D3 relaxation (8 atoms, 3×3×3 k-mesh, 8 steps): 44 s on 4 vCPUs (AMD EPYC)"}, {"method": "r²SCAN+D4", "program": "our DFT code", "values": {"formation energy": -0.372}, "minus_measured": {"formation energy": -0.112}, "volume_above_measured_percent": 0.1, "vCPU_hours": 0.29, "longest_run": "Our DFT code, r²SCAN+D4 relaxation (8 atoms, 3×3×3 k-mesh, 8 steps): 46 s on 4 vCPUs (AMD EPYC)"}, {"method": "r²SCAN+rVV10", "program": "our DFT code", "values": {"formation energy": -0.367, "cohesive energy": 2.16}, "minus_measured": {"formation energy": -0.107, "cohesive energy": 0.39}, "volume_above_measured_percent": -2.5, "vCPU_hours": 0.75, "longest_run": "Our DFT code, r²SCAN+rVV10 relaxation (8 atoms, 3×3×3 k-mesh, 9 steps): 2.7 min on 4 vCPUs (AMD EPYC)"}, {"method": "r²SCAN-L", "program": "VASP 6.6.1", "notes": ["In our tests this functional took one or more elements, which it isn't run on, to energies that seem too low by over 0.1 eV per atom. A compound could do the same."], "values": {"formation energy": -0.363}, "minus_measured": {"formation energy": -0.103}, "volume_above_measured_percent": 6.5}, {"method": "SCAN", "program": "VASP 6.6.1", "values": {"formation energy": -0.338}, "minus_measured": {"formation energy": -0.078}, "volume_above_measured_percent": 2.8}, {"method": "r²SCAN+rVV10, corrected for spin–orbit coupling", "program": "our DFT code", "structure_from": "r²SCAN+rVV10", "spin_orbit_shift_from": {"formation energy": "r²SCAN+rVV10+SOC in our DFT code", "cohesive energy": "r²SCAN+rVV10+SOC in our DFT code"}, "values": {"formation energy": -0.352}, "minus_measured": {"formation energy": -0.092}, "vCPU_hours": 0.9, "longest_run": "Our DFT code, r²SCAN+rVV10+SOC single point with band energies (8 atoms, 25 k-points, with a search for the band edges over many further k-points): 3.0 min on 16 vCPUs (AMD EPYC)"}, {"method": "r²SCAN, corrected for spin–orbit coupling", "program": "our DFT code", "structure_from": "r²SCAN", "spin_orbit_shift_from": {"formation energy": "r²SCAN+SOC in our DFT code", "cohesive energy": "r²SCAN+SOC in our DFT code"}, "values": {"formation energy": -0.371}, "minus_measured": {"formation energy": -0.111}, "vCPU_hours": 2.0, "longest_run": "Our DFT code, r²SCAN+SOC single point with band energies (8 atoms, 25 k-points, with a search for the band edges over many further k-points): 6.8 min on 16 vCPUs (Intel Xeon)"}], "hybrid functionals": [{"method": "HSE06", "program": "our DFT code", "values": {"formation energy": -0.38}, "minus_measured": {"formation energy": -0.12}, "volume_above_measured_percent": 16.7, "vCPU_hours": 2.2, "longest_run": "Our DFT code, HSE06 relaxation (8 atoms, 16 k-points, 13 steps): 4.4 min on 16 vCPUs (AMD EPYC)"}, {"method": "HSE06", "program": "VASP 6.6.1", "values": {"formation energy": -0.379}, "minus_measured": {"formation energy": -0.119}, "volume_above_measured_percent": 20.3}, {"method": "HSE06+D3", "program": "our DFT code", "values": {"formation energy": -0.332}, "minus_measured": {"formation energy": -0.072}, "volume_above_measured_percent": -8.4, "vCPU_hours": 1.5, "longest_run": "Our DFT code, r²SCAN+rVV10 relaxation (8 atoms, 3×3×3 k-mesh, 9 steps): 2.7 min on 4 vCPUs (AMD EPYC)"}, {"method": "HSEsol", "program": "our DFT code", "values": {"formation energy": -0.361}, "minus_measured": {"formation energy": -0.101}, "volume_above_measured_percent": -1.2, "vCPU_hours": 1.5, "longest_run": "Our DFT code, HSEsol relaxation (8 atoms, 16 k-points, 7 steps): 3.2 min on 16 vCPUs (Intel Xeon)"}, {"method": "PBE0", "program": "our DFT code", "values": {"formation energy": -0.386}, "minus_measured": {"formation energy": -0.126}, "volume_above_measured_percent": 19.3, "vCPU_hours": 2.4, "longest_run": "Our DFT code, PBE0 relaxation (8 atoms, 16 k-points, 11 steps): 6.4 min on 16 vCPUs (AMD EPYC)"}, {"method": "r²SCAN0", "program": "our DFT code", "values": {"formation energy": -0.395}, "minus_measured": {"formation energy": -0.135}, "volume_above_measured_percent": 11.5, "vCPU_hours": 2.5, "longest_run": "Our DFT code, r²SCAN0 relaxation (8 atoms, 16 k-points, 13 steps): 7.2 min on 16 vCPUs (Intel Xeon)"}, {"method": "r²SCANh", "program": "our DFT code", "values": {"formation energy": -0.389}, "minus_measured": {"formation energy": -0.129}, "volume_above_measured_percent": 7.0, "vCPU_hours": 1.6, "longest_run": "Our DFT code, r²SCANh relaxation (8 atoms, 16 k-points, 9 steps): 3.1 min on 16 vCPUs (AMD EPYC)"}, {"method": "HSE06, corrected for spin–orbit coupling", "program": "our DFT code", "structure_from": "HSE06", "spin_orbit_shift_from": {"formation energy": "r²SCAN+SOC in our DFT code"}, "values": {"formation energy": -0.366}, "minus_measured": {"formation energy": -0.106}, "vCPU_hours": 2.6, "longest_run": "Our DFT code, r²SCAN+SOC single point with band energies (8 atoms, 16 k-points, with a search for the band edges over many further k-points): 5.7 min on 16 vCPUs (Intel Xeon)"}], "the RPA": [{"method": "RPA", "program": "VASP 6.6.1", "structure_from": "r²SCAN+rVV10", "uncertainty_of_the_calculation": {"formation energy": 0.03, "cohesive energy": 0.05}, "notes": ["The RPA's orbitals, r²SCAN's and not PBEsol's, were chosen here partly because they matched measured energies and volumes slightly better, in tests that may have included this crystal."], "values": {"formation energy": -0.33, "cohesive energy": 1.9}, "minus_measured": {"formation energy": -0.07, "cohesive energy": 0.13}}], "quantum Monte Carlo and coupled clusters": [{"method": "AFQMC", "program": "Our DFT code; VASP 6.6.1", "structure_from": "r²SCAN+rVV10", "uncertainty_of_the_calculation": {"cohesive energy": 0.1}, "notes": ["Our DFT code calculated the energy by auxiliary-field quantum Monte Carlo (AFQMC) for the structure that r²SCAN+rVV10 relaxed, in a supercell of 8 atoms at one k-point, with a basis made from PBEsol's orbitals. VASP carried it to the infinite crystal by the random-phase approximation (RPA) on Hartree–Fock orbitals."], "values": {"cohesive energy": 2.13}, "minus_measured": {"cohesive energy": 0.36}}, {"method": "diffusion Monte Carlo", "program": "QMCPACK 4.4.0; Quantum ESPRESSO 7.5", "structure_from": "r²SCAN+rVV10", "uncertainty_of_the_calculation": {"cohesive energy": 0.07}, "values": {"cohesive energy": 1.96}, "minus_measured": {"cohesive energy": 0.19}, "notes_on_the_results": {"notes": ["Spin–orbit coupling, which is left out, lowers the free atoms by about 0.24 eV per atom, by measured or calculated levels, so the cohesive energy of SbI₃ is too high by up to about that much, here and in a functional alike. In our tests this set-up bound solid S, Se, Br and I too weakly, by up to about 0.15 eV per atom once spin–orbit coupling was allowed for, so the cohesive energy of SbI₃ may be too low by as much."]}}]}, "without_a_value": [{"methods": ["B3LYP in our DFT code"], "why": "It ran, and gave no value of this that we count. Its report says: Elemental Sb couldn't be calculated in B3LYP, so there is no formation energy."}], "notes_on_the_results": {"notes_on_several_methods": [{"methods": ["AM05", "BLYP", "revPBE", "RPBE", "revTPSS"], "note": "Its relaxation moved far from the starting structure, so its bonding may differ from the real crystal's."}, {"methods": ["AM05", "BLYP", "revPBE", "RPBE", "revTPSS", "HSE06 in VASP 6.6.1"], "note": "Its layers, chains or molecules are all but unbound in this functional, so its volume probably depends on where the relaxation stopped."}]}}